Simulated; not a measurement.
{"formula": "Co2TiSn", "space_group": "Fm-3m", "property": "cell", "units": {"volume": "Å³ per atom", "a": "Å"}, "notes": ["The measured volume is a single paper's, mostly at room temperature, and other papers' can differ from it by 1 or 2%.", "A calculated cell leaves out zero-point and thermal expansion, unless its method names them.", "The starting structure is a measured one from the Crystallography Open Database, with 4 atoms in the primitive cell.", "Each ground state has the lowest of a few collinear magnetic orders, which needn't be the real crystal's.", "A method without structure_from relaxed the crystal itself. Its time sums all of its runs on this crystal, with any search of magnetic orders. A method with structure_from starts from that ground state, whose runs its time leaves out, and so does one with relaxed_again_from, which then relaxes the crystal by its own method. Runs on elements and free atoms, which many crystals share, are mostly left out too. Machines differ, so like runs' times can differ severalfold. K-points are counted before symmetry."], "measured": [{"quantity": "volume", "value": 14.02, "conditions": "at an unlisted temperature", "source": "Journal of Magnetism and Magnetic Materials 30, 374, 1983; COD 1525529"}, {"quantity": "a", "value": 6.076, "conditions": "at an unlisted temperature", "source": "Journal of Magnetism and Magnetic Materials 30, 374, 1983; COD 1525529"}], "calculated": {"learned potentials": [{"method": "MACE-MPA-0 (a learned potential that was trained on PBE), at its own relaxed structure and not DFT's", "program": "UPET 0.3.1; MACE 0.3.16; ASE 3.30", "calculation": "a look by learned potentials", "values": {"volume": 13.88}, "minus_measured": {"volume": -0.14}, "vCPU_hours": 0.24, "longest_run": "The learned potentials MACE-MPA-0, PET-MAD, PET-OMat and PET-OMATPES, relaxation in each (2 atoms): 41 s on 4 vCPUs (AMD EPYC)", "time_is_shared_with": ["PET-OMATPES", "PET-OMat"]}, {"method": "PET-OMat (a learned potential that was trained on PBE), at its own relaxed structure and not DFT's", "program": "UPET 0.3.1; MACE 0.3.16; ASE 3.30", "calculation": "a look by learned potentials", "values": {"volume": 14.07}, "minus_measured": {"volume": 0.05}, "vCPU_hours": 0.24, "longest_run": "The learned potentials MACE-MPA-0, PET-MAD, PET-OMat and PET-OMATPES, relaxation in each (2 atoms): 41 s on 4 vCPUs (AMD EPYC)", "time_is_shared_with": ["PET-OMATPES", "MACE-MPA-0"]}, {"method": "PET-OMATPES (a learned potential that was trained on r²SCAN), at its own relaxed structure and not DFT's", "program": "UPET 0.3.1; MACE 0.3.16; ASE 3.30", "calculation": "a look by learned potentials", "values": {"volume": 13.9}, "minus_measured": {"volume": -0.12}, "vCPU_hours": 0.24, "longest_run": "The learned potentials MACE-MPA-0, PET-MAD, PET-OMat and PET-OMATPES, relaxation in each (2 atoms): 41 s on 4 vCPUs (AMD EPYC)", "time_is_shared_with": ["PET-OMat", "MACE-MPA-0"]}], "the local density approximation": [{"method": "LDA", "program": "our DFT code", "values": {"volume": 13.09, "a": 5.938}, "minus_measured": {"volume": -0.93, "a": -0.138}, "volume_above_measured_percent": -6.7, "magnetic_order": "ferromagnetic", "vCPU_hours": 0.87, "longest_run": "Our DFT code, LDA single point (16 atoms, 1,024 k-points, spin-polarised): 95 s on 16 vCPUs (Intel Xeon)"}], "GGAs": [{"method": "AM05", "program": "VASP 6.6.1", "values": {"volume": 13.48, "a": 5.997}, "minus_measured": {"volume": -0.54, "a": -0.079}, "volume_above_measured_percent": -3.9, "magnetic_order": "ferromagnetic"}, {"method": "BLYP", "program": "our DFT code", "values": {"volume": 14.73, "a": 6.177}, "minus_measured": {"volume": 0.71, "a": 0.101}, "volume_above_measured_percent": 5.1, "magnetic_order": "ferromagnetic", "vCPU_hours": 0.12, "longest_run": "Our DFT code, BLYP relaxation (8 atoms, 288 k-points, spin-polarised, 7 steps): 15 s on 4 vCPUs (AMD EPYC)"}, {"method": "PBE", "program": "VASP 6.6.1", "values": {"volume": 14.12, "a": 6.091}, "minus_measured": {"volume": 0.1, "a": 0.015}, "volume_above_measured_percent": 0.7, "magnetic_order": "ferromagnetic"}, {"method": "PBE", "program": "our DFT code", "values": {"volume": 14.12, "a": 6.09}, "minus_measured": {"volume": 0.1, "a": 0.014}, "volume_above_measured_percent": 0.7, "magnetic_order": "ferromagnetic", "vCPU_hours": 0.36, "longest_run": "Our DFT code, PBE relaxation (16 atoms, 243 k-points, spin-polarised, 7 steps): 49 s on 16 vCPUs (Intel Xeon)"}, {"method": "PBEsol", "program": "our DFT code", "values": {"volume": 13.54, "a": 6.006}, "minus_measured": {"volume": -0.48, "a": -0.07}, "volume_above_measured_percent": -3.4, "magnetic_order": "ferromagnetic", "vCPU_hours": 0.29, "longest_run": "Our DFT code, PBEsol relaxation (16 atoms, 243 k-points, spin-polarised, 5 steps): 30 s on 16 vCPUs (Intel Xeon)"}, {"method": "PBEsol", "program": "VASP 6.6.1", "values": {"volume": 13.54, "a": 6.007}, "minus_measured": {"volume": -0.48, "a": -0.069}, "volume_above_measured_percent": -3.4, "magnetic_order": "ferromagnetic"}, {"method": "revPBE", "program": "our DFT code", "values": {"volume": 14.38, "a": 6.128}, "minus_measured": {"volume": 0.36, "a": 0.052}, "volume_above_measured_percent": 2.6, "magnetic_order": "ferromagnetic", "vCPU_hours": 0.12, "longest_run": "Our DFT code, revPBE relaxation (8 atoms, 360 k-points, spin-polarised, 7 steps): 16 s on 4 vCPUs (AMD EPYC)"}, {"method": "RPBE", "program": "our DFT code", "values": {"volume": 14.48, "a": 6.142}, "minus_measured": {"volume": 0.46, "a": 0.066}, "volume_above_measured_percent": 3.3, "magnetic_order": "ferromagnetic", "vCPU_hours": 0.12, "longest_run": "Our DFT code, RPBE relaxation (8 atoms, 360 k-points, spin-polarised, 7 steps): 15 s on 4 vCPUs (AMD EPYC)"}], "GGAs with dispersion forces": [{"method": "BEEF-vdW", "program": "VASP 6.6.1", "values": {"volume": 14.26, "a": 6.111}, "minus_measured": {"volume": 0.24, "a": 0.035}, "volume_above_measured_percent": 1.7, "magnetic_order": "ferromagnetic"}, {"method": "optB86b-vdW", "program": "VASP 6.6.1", "values": {"volume": 13.79, "a": 6.042}, "minus_measured": {"volume": -0.23, "a": -0.034}, "volume_above_measured_percent": -1.7, "magnetic_order": "ferromagnetic"}, {"method": "optB88-vdW", "program": "VASP 6.6.1", "values": {"volume": 14.02, "a": 6.076}, "minus_measured": {"volume": 0.0, "a": 0.0}, "volume_above_measured_percent": 0.0, "magnetic_order": "ferromagnetic"}, {"method": "PBE+D3", "program": "our DFT code", "values": {"volume": 13.62, "a": 6.018}, "minus_measured": {"volume": -0.4, "a": -0.058}, "volume_above_measured_percent": -2.9, "magnetic_order": "ferromagnetic", "vCPU_hours": 0.21, "longest_run": "Our DFT code, PBE+D3 single point (16 atoms, 392 k-points, spin-polarised): 31 s on 4 vCPUs (AMD EPYC)"}, {"method": "rev-vdW-DF2", "program": "VASP 6.6.1", "values": {"volume": 13.83, "a": 6.048}, "minus_measured": {"volume": -0.19, "a": -0.028}, "volume_above_measured_percent": -1.4, "magnetic_order": "ferromagnetic"}, {"method": "revPBE+D3", "program": "our DFT code", "values": {"volume": 13.42, "a": 5.988}, "minus_measured": {"volume": -0.6, "a": -0.088}, "volume_above_measured_percent": -4.3, "magnetic_order": "ferromagnetic", "vCPU_hours": 0.33, "longest_run": "Our DFT code, revPBE+D3 relaxation (16 atoms, 196 k-points, spin-polarised, 7 steps): 36 s on 16 vCPUs (Intel Xeon)"}, {"method": "rVV10", "program": "VASP 6.6.1", "values": {"volume": 14.3, "a": 6.117}, "minus_measured": {"volume": 0.28, "a": 0.041}, "volume_above_measured_percent": 2.0, "magnetic_order": "ferromagnetic"}, {"method": "vdW-DF-cx", "program": "VASP 6.6.1", "values": {"volume": 13.61, "a": 6.016}, "minus_measured": {"volume": -0.41, "a": -0.06}, "volume_above_measured_percent": -2.9, "magnetic_order": "ferromagnetic"}, {"method": "vdW-DF2", "program": "VASP 6.6.1", "values": {"volume": 15.08, "a": 6.225}, "minus_measured": {"volume": 1.06, "a": 0.149}, "volume_above_measured_percent": 7.5, "magnetic_order": "ferromagnetic"}, {"method": "vdW-DF3-opt2", "program": "VASP 6.6.1", "values": {"volume": 13.77, "a": 6.04}, "minus_measured": {"volume": -0.25, "a": -0.036}, "volume_above_measured_percent": -1.8, "magnetic_order": "ferromagnetic"}], "meta-GGAs": [{"method": "LAK", "program": "VASP 6.6.1", "values": {"volume": 14.72, "a": 6.176}, "minus_measured": {"volume": 0.7, "a": 0.1}, "volume_above_measured_percent": 5.0, "magnetic_order": "ferrimagnetic"}, {"method": "r²SCAN", "program": "our DFT code", "values": {"volume": 13.88, "a": 6.056}, "minus_measured": {"volume": -0.14, "a": -0.02}, "volume_above_measured_percent": -1.0, "magnetic_order": "ferromagnetic", "vCPU_hours": 0.85, "longest_run": "Our DFT code, r²SCAN relaxation (16 atoms, 243 k-points, spin-polarised, 6 steps): 54 s on 16 vCPUs (Intel Xeon)"}, {"method": "r²SCAN", "program": "VASP 6.6.1", "values": {"volume": 13.89, "a": 6.057}, "minus_measured": {"volume": -0.13, "a": -0.019}, "volume_above_measured_percent": -1.0, "magnetic_order": "ferromagnetic"}, {"method": "r²SCAN", "program": "ABINIT 10.8.3", "values": {"volume": 13.94, "a": 6.064}, "minus_measured": {"volume": -0.08, "a": -0.012}, "volume_above_measured_percent": -0.6, "magnetic_order": "ferromagnetic"}, {"method": "r²SCAN+D3", "program": "our DFT code", "values": {"volume": 13.66, "a": 6.023}, "minus_measured": {"volume": -0.36, "a": -0.053}, "volume_above_measured_percent": -2.6, "magnetic_order": "ferromagnetic", "vCPU_hours": 0.28, "longest_run": "Our DFT code, r²SCAN+D3 single point (8 atoms, 864 k-points, spin-polarised): 15 s on 4 vCPUs (AMD EPYC)"}, {"method": "r²SCAN+D4", "program": "our DFT code", "values": {"volume": 13.77, "a": 6.04}, "minus_measured": {"volume": -0.25, "a": -0.036}, "volume_above_measured_percent": -1.8, "magnetic_order": "ferromagnetic", "vCPU_hours": 0.4, "longest_run": "Our DFT code, r²SCAN+D4 relaxation (8 atoms, 768 k-points, spin-polarised, 5 steps): 22 s on 16 vCPUs (Intel Xeon)"}, {"method": "r²SCAN+rVV10", "program": "our DFT code", "values": {"volume": 13.75, "a": 6.037}, "minus_measured": {"volume": -0.27, "a": -0.039}, "volume_above_measured_percent": -1.9, "magnetic_order": "ferromagnetic", "vCPU_hours": 0.55, "longest_run": "Our DFT code, r²SCAN+rVV10 relaxation (8 atoms, 768 k-points, spin-polarised, 5 steps): 23 s on 16 vCPUs (Intel Xeon)"}], "hybrid functionals": [{"method": "B3LYP", "program": "our DFT code", "values": {"volume": 14.48, "a": 6.142}, "minus_measured": {"volume": 0.46, "a": 0.066}, "volume_above_measured_percent": 3.3, "magnetic_order": "ferrimagnetic", "vCPU_hours": 8.3, "longest_run": "Our DFT code, B3LYP relaxation (8 atoms, 216 k-points, spin-polarised, 4 steps): 8.1 min on 16 vCPUs (AMD EPYC)"}, {"method": "HSE06", "program": "our DFT code", "values": {"volume": 14.13, "a": 6.091}, "minus_measured": {"volume": 0.11, "a": 0.015}, "volume_above_measured_percent": 0.8, "magnetic_order": "ferrimagnetic", "vCPU_hours": 4.7, "longest_run": "Our DFT code, HSE06 single point (8 atoms, 216 k-points, spin-polarised): 4.3 min on 16 vCPUs (Intel Xeon)"}, {"method": "HSE06+D3", "program": "our DFT code", "values": {"volume": 13.4, "a": 5.986}, "minus_measured": {"volume": -0.62, "a": -0.09}, "volume_above_measured_percent": -4.4, "magnetic_order": "ferromagnetic", "vCPU_hours": 5.1, "longest_run": "Our DFT code, HSE06+D3 relaxation (4 atoms, 432 k-points, spin-polarised, 4 steps): 4.2 min on 16 vCPUs (Intel Xeon)"}, {"method": "HSEsol", "program": "our DFT code", "values": {"volume": 13.62, "a": 6.018}, "minus_measured": {"volume": -0.4, "a": -0.058}, "volume_above_measured_percent": -2.8, "magnetic_order": "ferrimagnetic", "vCPU_hours": 5.0, "longest_run": "Our DFT code, HSEsol single point (8 atoms, 216 k-points, spin-polarised): 3.7 min on 16 vCPUs (AMD EPYC)"}, {"method": "PBE0", "program": "our DFT code", "values": {"volume": 14.07, "a": 6.084}, "minus_measured": {"volume": 0.05, "a": 0.008}, "volume_above_measured_percent": 0.4, "magnetic_order": "ferrimagnetic", "vCPU_hours": 11, "longest_run": "Our DFT code, PBE0 single point (8 atoms, 216 k-points, spin-polarised): 16 min on 16 vCPUs (Intel Xeon)"}, {"method": "r²SCAN0", "program": "our DFT code", "values": {"volume": 14.23, "a": 6.106}, "minus_measured": {"volume": 0.21, "a": 0.03}, "volume_above_measured_percent": 1.5, "magnetic_order": "ferrimagnetic", "vCPU_hours": 14, "longest_run": "Our DFT code, r²SCAN0 relaxation (8 atoms, 216 k-points, spin-polarised, 4 steps): 11 min on 16 vCPUs (AMD EPYC)"}, {"method": "r²SCANh", "program": "our DFT code", "values": {"volume": 13.95, "a": 6.066}, "minus_measured": {"volume": -0.07, "a": -0.01}, "volume_above_measured_percent": -0.5, "magnetic_order": "ferromagnetic", "vCPU_hours": 7.1, "longest_run": "Our DFT code, r²SCANh relaxation (8 atoms, 216 k-points, spin-polarised, 4 steps): 5.3 min on 16 vCPUs (AMD EPYC)"}]}, "without_a_value": [{"methods": ["PBE+U in our DFT code"], "why": "Our set-up doesn't run it: PBE+U's Hubbard U and elements' energies were fitted to oxides, and don't hold in an alloy."}, {"methods": ["SCAN in VASP"], "why": "Our set-up doesn't run it."}, {"methods": ["revTPSS in VASP"], "why": "Our set-up doesn't run it."}, {"methods": ["MS2 in VASP"], "why": "It gave no result. It was stopped before it finished."}, {"methods": ["r²SCAN-L in VASP"], "why": "Our set-up doesn't run it."}, {"methods": ["OFR2 in VASP"], "why": "It gave no result. The electrons did not reach self-consistency."}]}